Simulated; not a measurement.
{"formula": "Dy2O3", "space_group": "Ia-3", "property": "formation and cohesive energy", "units": {"formation energy": "eV per atom", "cohesive energy": "eV per atom"}, "notes": ["A measured enthalpy of formation is usually for about 298 K, and from the elements in their standard states. It includes zero-point motion and the heat that the compound and its elements take up from 0 K, which a calculated formation energy leaves out.", "The starting structure is a calculated one from the Materials Project, with 40 atoms in the primitive cell.", "Our PAW files hold the 4f electrons of Dy in the core, as those of a trivalent ion, so its 4f moments and levels are left out unless a method treats that shell by name.", "A method without structure_from relaxed the crystal itself. Its time sums all of its runs on this crystal, with any search of magnetic orders. A method with structure_from starts from that ground state, whose runs its time leaves out, and so does one with relaxed_again_from, which then relaxes the crystal by its own method. Runs on elements and free atoms, which many crystals share, are mostly left out too. Machines differ, so like runs' times can differ severalfold. K-points are counted before symmetry."], "measured": [{"quantity": "enthalpy of formation", "value": -3.863, "conditions": "at 298 K, by combustion and solution calorimetry, taken here to be of the form with space group Ia-3", "source": "assessed by Konings et al., Journal of Physical and Chemical Reference Data, 2014"}, {"quantity": "cohesive energy", "value": 6.62, "conditions": "as an enthalpy, which we made from the first enthalpy of formation above and the elements' measured enthalpies of atomisation at 298 K", "source": "for the elements, Li, A Compendium of Geochemistry, 2000, Table I-2, mostly from the NBS tables of 1982; Cox et al., CODATA Key Values for Thermodynamics, 1989", "remark": "Vibrations, and the free atoms' spin–orbit coupling, usually put such a value below the cohesive energy that is calculated without them, most of all with light or with heavy elements."}], "calculated": {"the local density approximation": [{"method": "LDA", "program": "our DFT code", "notes": ["Its PAW files were made for PBE, and in tests two programs' LDA formation energies typically differed by 0.01 eV per atom, and by 0.02 in oxides."], "values": {"formation energy": -3.932}, "minus_measured": {"formation energy": -0.069}, "vCPU_hours": 0.17, "longest_run": "Our DFT code, LDA single point with band energies (40 atoms, 3×3×3 k-mesh, bands at 12 k-points): 20 s on 4 vCPUs (AMD EPYC)"}], "GGAs": [{"method": "BLYP", "program": "our DFT code", "values": {"formation energy": -3.73}, "minus_measured": {"formation energy": 0.133}, "vCPU_hours": 0.36, "longest_run": "Our DFT code, BLYP relaxation (40 atoms, 3×3×3 k-mesh, 6 steps): 53 s on 16 vCPUs (AMD EPYC)"}, {"method": "PBE", "program": "VASP 6.6.1", "values": {"formation energy": -3.572}, "minus_measured": {"formation energy": 0.291}}, {"method": "PBE", "program": "our DFT code", "values": {"formation energy": -3.568}, "minus_measured": {"formation energy": 0.295}, "vCPU_hours": 0.24, "longest_run": "Our DFT code, PBE relaxation (40 atoms, 3×3×3 k-mesh, 5 steps): 23 s on 16 vCPUs (AMD EPYC)"}, {"method": "PBEsol", "program": "our DFT code", "values": {"formation energy": -3.658}, "minus_measured": {"formation energy": 0.205}, "vCPU_hours": 0.34, "longest_run": "Our DFT code, PBEsol relaxation (40 atoms, 3×3×3 k-mesh, 5 steps): 41 s on 16 vCPUs (AMD EPYC)"}, {"method": "PBEsol", "program": "VASP 6.6.1", "values": {"formation energy": -3.667}, "minus_measured": {"formation energy": 0.196}}, {"method": "revPBE", "program": "our DFT code", "values": {"formation energy": -3.415}, "minus_measured": {"formation energy": 0.448}, "vCPU_hours": 0.22, "longest_run": "Our DFT code, revPBE single point (40 atoms, 3×3×3 k-mesh, spin-polarised): 24 s on 4 vCPUs (AMD EPYC)"}, {"method": "RPBE", "program": "our DFT code", "values": {"formation energy": -3.401}, "minus_measured": {"formation energy": 0.462}, "vCPU_hours": 0.23, "longest_run": "Our DFT code, RPBE single point (40 atoms, 3×3×3 k-mesh, spin-polarised): 24 s on 4 vCPUs (AMD EPYC)"}], "GGAs with dispersion forces": [{"method": "BEEF-vdW", "program": "VASP 6.6.1", "values": {"formation energy": -3.607}, "minus_measured": {"formation energy": 0.256}}, {"method": "optB86b-vdW", "program": "VASP 6.6.1", "values": {"formation energy": -3.77}, "minus_measured": {"formation energy": 0.093}}, {"method": "optB88-vdW", "program": "VASP 6.6.1", "values": {"formation energy": -3.863}, "minus_measured": {"formation energy": 0.0}}, {"method": "PBE+D3", "program": "our DFT code", "values": {"formation energy": -3.646}, "minus_measured": {"formation energy": 0.217}, "vCPU_hours": 0.19, "longest_run": "Our DFT code, PBE+D3 single point (40 atoms, 3×3×3 k-mesh, spin-polarised): 21 s on 4 vCPUs (AMD EPYC)"}, {"method": "rev-vdW-DF2", "program": "VASP 6.6.1", "values": {"formation energy": -3.76}, "minus_measured": {"formation energy": 0.103}}, {"method": "revPBE+D3", "program": "our DFT code", "values": {"formation energy": -3.57}, "minus_measured": {"formation energy": 0.293}, "vCPU_hours": 0.22, "longest_run": "Our DFT code, revPBE+D3 single point (40 atoms, 3×3×3 k-mesh, spin-polarised): 24 s on 4 vCPUs (AMD EPYC)"}, {"method": "rVV10", "program": "VASP 6.6.1", "values": {"formation energy": -3.771}, "minus_measured": {"formation energy": 0.092}}, {"method": "vdW-DF-cx", "program": "VASP 6.6.1", "values": {"formation energy": -3.713}, "minus_measured": {"formation energy": 0.15}}, {"method": "vdW-DF2", "program": "VASP 6.6.1", "values": {"formation energy": -3.918}, "minus_measured": {"formation energy": -0.055}}, {"method": "vdW-DF3-opt2", "program": "VASP 6.6.1", "values": {"formation energy": -3.796}, "minus_measured": {"formation energy": 0.067}}], "meta-GGAs": [{"method": "LAK", "program": "VASP 6.6.1", "values": {"formation energy": -3.875}, "minus_measured": {"formation energy": -0.012}}, {"method": "MS2", "program": "VASP 6.6.1", "values": {"formation energy": -3.656}, "minus_measured": {"formation energy": 0.207}}, {"method": "revTPSS", "program": "VASP 6.6.1", "notes": ["In our tests this functional took one or more elements, which it isn't run on, to energies that seem too low by over 0.1 eV per atom. A compound could do the same."], "values": {"formation energy": -3.597}, "minus_measured": {"formation energy": 0.266}}, {"method": "r²SCAN", "program": "our DFT code", "values": {}, "minus_measured": {}, "vCPU_hours": 0.21, "longest_run": "Our DFT code, r²SCAN relaxation (40 atoms, 3×3×3 k-mesh, 6 steps): 13 s on 16 vCPUs (AMD EPYC)"}, {"method": "r²SCAN", "program": "VASP 6.6.1", "values": {}, "minus_measured": {}}, {"method": "r²SCAN+D3", "program": "our DFT code", "values": {"formation energy": -3.945}, "minus_measured": {"formation energy": -0.082}, "vCPU_hours": 0.22, "longest_run": "Our DFT code, r²SCAN+D3 single point (40 atoms, 4×4×4 k-mesh): 36 s on 4 vCPUs (AMD EPYC)"}, {"method": "r²SCAN+D4", "program": "our DFT code", "values": {"formation energy": -3.957}, "minus_measured": {"formation energy": -0.094}, "vCPU_hours": 0.18, "longest_run": "Our DFT code, r²SCAN+D4 single point with band energies (40 atoms, 3×3×3 k-mesh, bands at 26 k-points): 10 s on 16 vCPUs (AMD EPYC)"}, {"method": "r²SCAN+rVV10", "program": "our DFT code", "values": {}, "minus_measured": {}, "vCPU_hours": 0.23, "longest_run": "Our DFT code, r²SCAN+rVV10 single point (40 atoms, 4×4×4 k-mesh): 13 s on 16 vCPUs (AMD EPYC)"}, {"method": "SCAN", "program": "VASP 6.6.1", "values": {"formation energy": -3.909}, "minus_measured": {"formation energy": -0.046}}], "hybrid functionals": [{"method": "B3LYP", "program": "our DFT code", "values": {"formation energy": -3.915}, "minus_measured": {"formation energy": -0.052}, "vCPU_hours": 2.6, "longest_run": "Our DFT code, B3LYP relaxation (40 atoms, 2×2×2 k-mesh, 5 steps): 7.4 min on 16 vCPUs (AMD EPYC)"}, {"method": "HSE06", "program": "our DFT code", "values": {"formation energy": -3.715}, "minus_measured": {"formation energy": 0.148}, "vCPU_hours": 2.0, "longest_run": "Our DFT code, HSE06 relaxation (40 atoms, 2×2×2 k-mesh, 4 steps): 4.7 min on 16 vCPUs (AMD EPYC)"}, {"method": "HSE06+D3", "program": "our DFT code", "values": {"formation energy": -3.806}, "minus_measured": {"formation energy": 0.057}, "vCPU_hours": 1.6, "longest_run": "Our DFT code, HSE06+D3 relaxation (40 atoms, 2×2×2 k-mesh, 4 steps): 3.7 min on 16 vCPUs (AMD EPYC)"}, {"method": "HSEsol", "program": "our DFT code", "values": {"formation energy": -3.815}, "minus_measured": {"formation energy": 0.048}, "vCPU_hours": 1.8, "longest_run": "Our DFT code, HSEsol relaxation (40 atoms, 2×2×2 k-mesh, 5 steps): 4.3 min on 16 vCPUs (AMD EPYC)"}, {"method": "PBE0", "program": "our DFT code", "values": {}, "minus_measured": {}, "vCPU_hours": 1.6, "longest_run": "Our DFT code, PBE0 relaxation (40 atoms, 2×2×2 k-mesh, 4 steps): 3.4 min on 16 vCPUs (AMD EPYC)"}, {"method": "r²SCAN0", "program": "our DFT code", "values": {"formation energy": -3.944}, "minus_measured": {"formation energy": -0.081}, "vCPU_hours": 2.2, "longest_run": "Our DFT code, r²SCAN0 relaxation (40 atoms, 2×2×2 k-mesh, 5 steps): 6.0 min on 16 vCPUs (AMD EPYC)"}, {"method": "r²SCANh", "program": "our DFT code", "values": {"formation energy": -3.923}, "minus_measured": {"formation energy": -0.06}, "vCPU_hours": 1.9, "longest_run": "Our DFT code, r²SCANh relaxation (40 atoms, 2×2×2 k-mesh, 4 steps): 4.8 min on 16 vCPUs (AMD EPYC)"}]}, "without_a_value": [{"methods": ["HSE06 in VASP"], "why": "Our set-up doesn't run it."}, {"methods": ["AM05 in VASP"], "why": "It ran, and gave no value of this that we count. Its report says: Elemental O couldn't be calculated in AM05, so there is no formation energy."}, {"methods": ["r²SCAN in ABINIT"], "why": "Our set-up doesn't run it."}, {"methods": ["r²SCAN-L in VASP"], "why": "Our set-up doesn't run it."}, {"methods": ["OFR2 in VASP"], "why": "Our set-up doesn't run it."}]}